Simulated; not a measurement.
{"formula": "Cu2O(SO4)", "space_group": "C2/m", "property": "magnetic order and moments", "units": {}, "notes": ["A real order can be non-collinear, or repeat over a longer distance than any of the few arrangements that are calculated.", "The measured volume is a single paper's, mostly at room temperature, and other papers' can differ from it by 1 or 2%.", "The starting structure is a measured one from the Crystallography Open Database, with 16 atoms in the primitive cell.", "The ground states with a U are in r²SCAN+U (U = 3 eV on Cu).", "Each ground state has the lowest of a few collinear magnetic orders, which needn't be the real crystal's.", "A method without structure_from relaxed the crystal itself. Its time sums all of its runs on this crystal, with any search of magnetic orders. A method with structure_from starts from that ground state, whose runs its time leaves out, and so does one with relaxed_again_from, which then relaxes the crystal by its own method. Runs on elements and free atoms, which many crystals share, are mostly left out too. Machines differ, so like runs' times can differ severalfold. K-points are counted before symmetry."], "caution": "Some of these results are doubtful; see the notes after them.", "measured": [{"quantity": "magnetic order", "value": "ferrimagnetic", "conditions": "in a non-collinear pattern of about 120°, at 1.5 K, by neutron diffraction, on a powder", "source": "Favre et al., arXiv:2010.03838, 2020"}], "calculated": {"the local density approximation": [{"method": "LDA, among collinear orders", "program": "our DFT code", "notes": ["The ground state's runs didn't search the filling of the open d or f shell, so a state of lower energy, perhaps with a gap, may have been missed."], "values": {"magnetic order": "antiferromagnetic"}, "volume_above_measured_percent": -5.4, "vCPU_hours": 2.6, "longest_run": "Our DFT code, LDA single point with band energies (32 atoms, 256 k-points, bands at 176 k-points, spin-polarised): 2.2 min on 16 vCPUs (AMD EPYC)"}], "GGAs": [{"method": "AM05, among collinear orders", "program": "VASP 6.6.1", "notes": ["The ground state's runs didn't search the filling of the open d or f shell, so a state of lower energy, perhaps with a gap, may have been missed."], "caution": "Some of these results are doubtful; see the notes after them.", "values": {"magnetic order": "antiferromagnetic"}, "volume_above_measured_percent": 1.7}, {"method": "BLYP, among collinear orders", "program": "our DFT code", "qualified_as": {"magnetic order": "its energy against the other sort of order wasn't established"}, "caution": "Some of these results are doubtful; see the notes after them.", "values": {"magnetic order": "antiferromagnetic"}, "volume_above_measured_percent": 10.0, "vCPU_hours": 2.7, "longest_run": "Our DFT code, BLYP single point with band energies (32 atoms, 216 k-points, bands at 41 k-points, spin-polarised): 2.0 min on 16 vCPUs (Intel Xeon)"}, {"method": "PBE, among collinear orders", "program": "VASP 6.6.1", "qualified_as": {"magnetic order": "its energy against the other sort of order wasn't established"}, "values": {"magnetic order": "antiferromagnetic"}, "volume_above_measured_percent": 5.7}, {"method": "PBE, among collinear orders", "program": "our DFT code", "qualified_as": {"magnetic order": "its energy against the other sort of order wasn't established"}, "values": {"magnetic order": "antiferromagnetic"}, "volume_above_measured_percent": 5.7, "vCPU_hours": 2.8, "longest_run": "Our DFT code, PBE single point (32 atoms, 240 k-points, spin-polarised): 2.2 min on 16 vCPUs (Intel Xeon)"}, {"method": "PBEsol, among collinear orders", "program": "our DFT code", "qualified_as": {"magnetic order": "its energy against the other sort of order wasn't established"}, "values": {"magnetic order": "antiferromagnetic"}, "volume_above_measured_percent": -0.3, "vCPU_hours": 2.6, "longest_run": "Our DFT code, PBEsol single point with band energies (32 atoms, 240 k-points, bands at 64 k-points, spin-polarised): 2.4 min on 16 vCPUs (Intel Xeon)"}, {"method": "PBEsol, among collinear orders", "program": "VASP 6.6.1", "qualified_as": {"magnetic order": "its energy against the other sort of order wasn't established"}, "values": {"magnetic order": "antiferromagnetic"}, "volume_above_measured_percent": -0.1}, {"method": "revPBE, among collinear orders", "program": "our DFT code", "qualified_as": {"magnetic order": "its energy against the other sort of order wasn't established"}, "values": {"magnetic order": "antiferromagnetic"}, "volume_above_measured_percent": 10.5, "vCPU_hours": 2.4, "longest_run": "Our DFT code, revPBE relaxation (16 atoms, 180 k-points, spin-polarised, 10 steps): 87 s on 16 vCPUs (Intel Xeon)"}, {"method": "RPBE, among collinear orders", "program": "our DFT code", "qualified_as": {"magnetic order": "its energy against the other sort of order wasn't established"}, "caution": "Some of these results are doubtful; see the notes after them.", "values": {"magnetic order": "antiferromagnetic"}, "volume_above_measured_percent": 12.0, "vCPU_hours": 2.7, "longest_run": "Our DFT code, RPBE single point with band energies (32 atoms, 216 k-points, bands at 88 k-points, spin-polarised): 2.0 min on 16 vCPUs (Intel Xeon)"}], "GGAs with dispersion forces": [{"method": "BEEF-vdW, among collinear orders", "program": "VASP 6.6.1", "values": {"magnetic order": "antiferromagnetic"}, "volume_above_measured_percent": 7.1}, {"method": "optB86b-vdW, among collinear orders", "program": "VASP 6.6.1", "qualified_as": {"magnetic order": "its energy against the other sort of order wasn't established"}, "values": {"magnetic order": "antiferromagnetic"}, "volume_above_measured_percent": 0.7}, {"method": "optB88-vdW, among collinear orders", "program": "VASP 6.6.1", "qualified_as": {"magnetic order": "its energy against the other sort of order wasn't established"}, "caution": "Some of these results are doubtful; see the notes after them.", "values": {"magnetic order": "antiferromagnetic"}, "volume_above_measured_percent": 1.7}, {"method": "PBE+D3, among collinear orders", "program": "our DFT code", "qualified_as": {"magnetic order": "its energy against the other sort of order wasn't established"}, "caution": "Some of these results are doubtful; see the notes after them.", "values": {"magnetic order": "antiferromagnetic"}, "volume_above_measured_percent": 1.4, "vCPU_hours": 2.6, "longest_run": "Our DFT code, PBE+D3 single point with band energies (32 atoms, 252 k-points, bands at 126 k-points, spin-polarised): 1.8 min on 16 vCPUs (AMD EPYC)"}, {"method": "rev-vdW-DF2, among collinear orders", "program": "VASP 6.6.1", "qualified_as": {"magnetic order": "its energy against the other sort of order wasn't established"}, "values": {"magnetic order": "antiferromagnetic"}, "volume_above_measured_percent": 1.3}, {"method": "revPBE+D3, among collinear orders", "program": "our DFT code", "qualified_as": {"magnetic order": "its energy against the other sort of order wasn't established"}, "caution": "Some of these results are doubtful; see the notes after them.", "values": {"magnetic order": "antiferromagnetic"}, "volume_above_measured_percent": 1.3, "vCPU_hours": 2.5, "longest_run": "Our DFT code, revPBE+D3 single point with band energies (32 atoms, 252 k-points, bands at 126 k-points, spin-polarised): 1.8 min on 16 vCPUs (AMD EPYC)"}, {"method": "rVV10, among collinear orders", "program": "VASP 6.6.1", "qualified_as": {"magnetic order": "its energy against the other sort of order wasn't established"}, "values": {"magnetic order": "antiferromagnetic"}, "volume_above_measured_percent": 3.0}, {"method": "vdW-DF-cx, among collinear orders", "program": "VASP 6.6.1", "qualified_as": {"magnetic order": "its energy against the other sort of order wasn't established"}, "values": {"magnetic order": "antiferromagnetic"}, "volume_above_measured_percent": 0.0}, {"method": "vdW-DF2, among collinear orders", "program": "VASP 6.6.1", "qualified_as": {"magnetic order": "its energy against the other sort of order wasn't established"}, "values": {"magnetic order": "antiferromagnetic"}, "volume_above_measured_percent": 9.0}, {"method": "vdW-DF3-opt2, among collinear orders", "program": "VASP 6.6.1", "qualified_as": {"magnetic order": "its energy against the other sort of order wasn't established"}, "caution": "Some of these results are doubtful; see the notes after them.", "values": {"magnetic order": "antiferromagnetic"}, "volume_above_measured_percent": 0.5}], "meta-GGAs": [{"method": "LAK, among collinear orders", "program": "VASP 6.6.1", "qualified_as": {"magnetic order": "undecided"}, "values": {"magnetic order": "ferrimagnetic"}, "volume_above_measured_percent": 2.1}, {"method": "MS2, among collinear orders", "program": "VASP 6.6.1", "values": {"magnetic order": "ferrimagnetic"}, "volume_above_measured_percent": 0.9}, {"method": "revTPSS, among collinear orders", "program": "VASP 6.6.1", "values": {"magnetic order": "antiferromagnetic"}, "volume_above_measured_percent": 2.0}, {"method": "r²SCAN+D3, among collinear orders", "program": "our DFT code", "values": {"magnetic order": "antiferromagnetic"}, "volume_above_measured_percent": -2.0, "vCPU_hours": 2.1, "longest_run": "Our DFT code, r²SCAN+D3 single point with band energies (32 atoms, 120 k-points, bands at 85 k-points, spin-polarised): 2.8 min on 16 vCPUs (Intel Xeon)"}, {"method": "r²SCAN+D4, among collinear orders", "program": "our DFT code", "values": {"magnetic order": "antiferromagnetic"}, "volume_above_measured_percent": -1.8, "vCPU_hours": 1.7, "longest_run": "Our DFT code, r²SCAN+D4 single point with band energies (32 atoms, 120 k-points, bands at 85 k-points, spin-polarised): 55 s on 16 vCPUs (AMD EPYC)"}, {"method": "r²SCAN+rVV10, among collinear orders", "program": "our DFT code", "values": {"magnetic order": "antiferromagnetic"}, "volume_above_measured_percent": -2.3, "vCPU_hours": 2.2, "longest_run": "Our DFT code, r²SCAN+rVV10 single point with band energies (32 atoms, 120 k-points, bands at 85 k-points, spin-polarised): 81 s on 16 vCPUs (AMD EPYC)"}, {"method": "r²SCAN, among collinear orders", "program": "our DFT code", "values": {"magnetic order": "antiferromagnetic"}, "volume_above_measured_percent": -0.3, "vCPU_hours": 1.6, "longest_run": "Our DFT code, r²SCAN single point with band energies (32 atoms, 96 k-points, bands at 85 k-points, spin-polarised): 88 s on 16 vCPUs (Intel Xeon)"}, {"method": "r²SCAN, among collinear orders", "program": "VASP 6.6.1", "qualified_as": {"magnetic order": "undecided"}, "values": {"magnetic order": "ferrimagnetic"}, "volume_above_measured_percent": -0.5}, {"method": "r²SCAN, among collinear orders", "program": "ABINIT 10.8.3", "qualified_as": {"magnetic order": "undecided"}, "values": {"magnetic order": "ferrimagnetic"}, "volume_above_measured_percent": 0.1}, {"method": "SCAN, among collinear orders", "program": "VASP 6.6.1", "qualified_as": {"magnetic order": "undecided"}, "values": {"magnetic order": "ferrimagnetic"}, "volume_above_measured_percent": -1.3}], "functionals with a Hubbard U": [{"method": "r²SCAN+U, among collinear orders", "program": "our DFT code", "values": {"magnetic order": "antiferromagnetic"}, "volume_above_measured_percent": -0.1, "vCPU_hours": 2.0, "longest_run": "Our DFT code, r²SCAN+U search for the lowest filling of the orbitals (16 atoms, 16 k-points, spin-polarised, light settings): 96 s on 4 vCPUs (AMD EPYC)"}], "hybrid functionals": [{"method": "B3LYP, among a few collinear orders from r²SCAN's search", "program": "our DFT code", "values": {"magnetic order": "antiferromagnetic"}, "volume_above_measured_percent": 5.1, "vCPU_hours": 7.2, "longest_run": "Our DFT code, B3LYP single point (32 atoms, 18 k-points, spin-polarised): 7.0 min on 16 vCPUs (Intel Xeon)"}, {"method": "HSE06+D3, among a few collinear orders from r²SCAN's search", "program": "our DFT code", "values": {"magnetic order": "antiferromagnetic"}, "volume_above_measured_percent": -1.7, "vCPU_hours": 7.8, "longest_run": "Our DFT code, HSE06+D3 single point (32 atoms, 18 k-points, spin-polarised): 7.7 min on 16 vCPUs (Intel Xeon)"}, {"method": "HSE06, among a few collinear orders from r²SCAN's search", "program": "our DFT code", "values": {"magnetic order": "antiferromagnetic"}, "volume_above_measured_percent": 2.2, "vCPU_hours": 7.1, "longest_run": "Our DFT code, HSE06 single point (32 atoms, 18 k-points, spin-polarised): 5.8 min on 16 vCPUs (AMD EPYC)"}, {"method": "HSEsol, among a few collinear orders from r²SCAN's search", "program": "our DFT code", "values": {"magnetic order": "antiferromagnetic"}, "volume_above_measured_percent": -1.8, "vCPU_hours": 20, "longest_run": "Our DFT code, HSEsol relaxation (32 atoms, 18 k-points, spin-polarised, 8 steps): 31 min on 16 vCPUs (AMD EPYC)"}, {"method": "PBE0, among a few collinear orders from r²SCAN's search", "program": "our DFT code", "values": {"magnetic order": "antiferromagnetic"}, "volume_above_measured_percent": 2.0, "vCPU_hours": 8.3, "longest_run": "Our DFT code, PBE0 single point (32 atoms, 18 k-points, spin-polarised): 13 min on 16 vCPUs (AMD EPYC)"}, {"method": "r²SCAN0, among a few collinear orders from r²SCAN's search", "program": "our DFT code", "qualified_as": {"magnetic order": "its energy against the other sort of order wasn't established"}, "values": {"magnetic order": "ferromagnetic"}, "volume_above_measured_percent": -1.1, "vCPU_hours": 6.5, "longest_run": "Our DFT code, r²SCAN0 single point (32 atoms, 18 k-points, spin-polarised): 7.0 min on 16 vCPUs (AMD EPYC)"}, {"method": "r²SCANh, among a few collinear orders from r²SCAN's search", "program": "our DFT code", "values": {"magnetic order": "antiferromagnetic"}, "volume_above_measured_percent": -0.8, "vCPU_hours": 6.5, "longest_run": "Our DFT code, r²SCANh single point (32 atoms, 18 k-points, spin-polarised): 7.2 min on 16 vCPUs (Intel Xeon)"}]}, "without_a_value": [{"methods": ["r²SCAN-L in VASP"], "why": "Our set-up doesn't run it."}, {"methods": ["OFR2 in VASP"], "why": "Our set-up doesn't run it."}], "notes_on_the_results": {"notes_on_several_methods": [{"methods": ["AM05, among collinear orders", "BLYP, among collinear orders", "PBE, among collinear orders in our DFT code", "RPBE, among collinear orders", "optB88-vdW, among collinear orders", "PBE+D3, among collinear orders", "revPBE+D3, among collinear orders", "vdW-DF3-opt2, among collinear orders", "r²SCAN, among collinear orders in VASP 6.6.1"], "note": "The order that is lowest in the list has no final run to set against this one, so the pattern of the opposed spins is in doubt."}]}}